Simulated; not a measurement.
{"formula": "Ag2MoI4O14", "space_group": "C2/c", "property": "cell", "units": {"volume": "Å³ per atom", "a": "Å", "b": "Å", "c": "Å", "β": "degrees"}, "notes": ["The measured volume is a single paper's, mostly at room temperature, and other papers' can differ from it by 1 or 2%.", "A calculated cell leaves out zero-point and thermal expansion, unless its method names them.", "The starting structure is a measured one from the Crystallography Open Database, with 42 atoms in the primitive cell.", "The ground states with a U are in PBE+U (U = 4.38 eV on Mo).", "The measured cell has been carried to the calculated one's setting, which needn't be its paper's.", "A method without structure_from relaxed the crystal itself. Its time sums all of its runs on this crystal, with any search of magnetic orders. A method with structure_from starts from that ground state, whose runs its time leaves out, and so does one with relaxed_again_from, which then relaxes the crystal by its own method. Runs on elements and free atoms, which many crystals share, are mostly left out too. Machines differ, so like runs' times can differ severalfold. K-points are counted before symmetry."], "measured": [{"quantity": "volume", "value": 14.8, "conditions": "at an unlisted temperature", "source": "Sun et al., Dalton Transactions, 2009; COD 7024506"}, {"quantity": "a", "value": 12.629, "conditions": "at an unlisted temperature", "source": "Sun et al., Dalton Transactions, 2009; COD 7024506"}, {"quantity": "b", "value": 5.703, "conditions": "at an unlisted temperature", "source": "Sun et al., Dalton Transactions, 2009; COD 7024506"}, {"quantity": "c", "value": 17.521, "conditions": "at an unlisted temperature", "source": "Sun et al., Dalton Transactions, 2009; COD 7024506"}, {"quantity": "β", "value": 99.78, "conditions": "at an unlisted temperature", "source": "Sun et al., Dalton Transactions, 2009; COD 7024506"}], "calculated": {"the local density approximation": [{"method": "LDA", "program": "our DFT code", "values": {"volume": 13.21, "a": 11.947, "b": 5.513, "c": 17.049, "β": 98.7}, "minus_measured": {"volume": -1.59, "a": -0.682, "b": -0.19, "c": -0.472, "β": -1.08}, "volume_above_measured_percent": -10.7, "vCPU_hours": 0.57, "longest_run": "Our DFT code, LDA single point (42 atoms, 15 k-points, spin-polarised): 91 s on 4 vCPUs (Intel Xeon)"}], "GGAs": [{"method": "AM05", "program": "VASP 6.6.1", "values": {"volume": 14.65, "a": 12.378, "b": 5.753, "c": 17.474, "β": 98.43}, "minus_measured": {"volume": -0.15, "a": -0.251, "b": 0.05, "c": -0.047, "β": -1.35}, "volume_above_measured_percent": -1.0}, {"method": "BLYP", "program": "our DFT code", "values": {"volume": 17.27, "a": 13.204, "b": 6.067, "c": 18.267, "β": 97.51}, "minus_measured": {"volume": 2.47, "a": 0.575, "b": 0.364, "c": 0.746, "β": -2.27}, "volume_above_measured_percent": 16.7, "vCPU_hours": 0.55, "longest_run": "Our DFT code, BLYP single point (42 atoms, 15 k-points, spin-polarised): 94 s on 4 vCPUs (Intel Xeon)"}, {"method": "PBE", "program": "VASP 6.6.1", "values": {"volume": 15.76, "a": 12.738, "b": 5.9, "c": 17.799, "β": 98.23}, "minus_measured": {"volume": 0.96, "a": 0.109, "b": 0.197, "c": 0.278, "β": -1.55}, "volume_above_measured_percent": 6.5}, {"method": "PBE", "program": "our DFT code", "values": {"volume": 15.73, "a": 12.722, "b": 5.898, "c": 17.789, "β": 98.25}, "minus_measured": {"volume": 0.93, "a": 0.093, "b": 0.195, "c": 0.268, "β": -1.53}, "volume_above_measured_percent": 6.2, "vCPU_hours": 0.77, "longest_run": "Our DFT code, PBE single point (42 atoms, 15 k-points, spin-polarised): 97 s on 4 vCPUs (Intel Xeon)"}, {"method": "PBEsol", "program": "our DFT code", "values": {"volume": 14.1, "a": 12.205, "b": 5.665, "c": 17.328, "β": 98.66}, "minus_measured": {"volume": -0.7, "a": -0.424, "b": -0.038, "c": -0.193, "β": -1.12}, "volume_above_measured_percent": -4.8, "vCPU_hours": 0.49, "longest_run": "Our DFT code, PBEsol single point (42 atoms, 15 k-points, spin-polarised): 98 s on 4 vCPUs (Intel Xeon)"}, {"method": "PBEsol", "program": "VASP 6.6.1", "values": {"volume": 14.1, "a": 12.21, "b": 5.664, "c": 17.325, "β": 98.69}, "minus_measured": {"volume": -0.7, "a": -0.419, "b": -0.039, "c": -0.196, "β": -1.09}, "volume_above_measured_percent": -4.8}, {"method": "revPBE", "program": "our DFT code", "values": {"volume": 18.12, "a": 13.638, "b": 6.212, "c": 18.117, "β": 97.37}, "minus_measured": {"volume": 3.32, "a": 1.009, "b": 0.509, "c": 0.596, "β": -2.41}, "volume_above_measured_percent": 22.4, "vCPU_hours": 0.55, "longest_run": "Our DFT code, revPBE single point (42 atoms, 15 k-points, spin-polarised): 97 s on 4 vCPUs (Intel Xeon)"}, {"method": "RPBE", "program": "our DFT code", "caution": "Some of these results are doubtful; see the notes after them.", "values": {"volume": 21.3, "a": 13.881, "b": 7.023, "c": 18.435, "β": 95.46}, "minus_measured": {"volume": 6.5, "a": 1.252, "b": 1.32, "c": 0.914, "β": -4.32}, "volume_above_measured_percent": 43.9, "vCPU_hours": 0.81, "longest_run": "Our DFT code, RPBE single point (42 atoms, 15 k-points, spin-polarised): 96 s on 4 vCPUs (Intel Xeon)", "notes_on_the_results": {"notes": ["Its relaxation moved far from the starting structure, so its bonding may differ from the real crystal's."]}}], "GGAs with dispersion forces": [{"method": "BEEF-vdW", "program": "VASP 6.6.1", "values": {"volume": 16.62, "a": 13.075, "b": 6, "c": 17.982, "β": 98.2}, "minus_measured": {"volume": 1.82, "a": 0.446, "b": 0.297, "c": 0.461, "β": -1.58}, "volume_above_measured_percent": 12.3}, {"method": "optB86b-vdW", "program": "VASP 6.6.1", "values": {"volume": 14.36, "a": 12.378, "b": 5.673, "c": 17.396, "β": 98.97}, "minus_measured": {"volume": -0.44, "a": -0.251, "b": -0.03, "c": -0.125, "β": -0.81}, "volume_above_measured_percent": -3.0}, {"method": "optB88-vdW", "program": "VASP 6.6.1", "values": {"volume": 14.65, "a": 12.441, "b": 5.719, "c": 17.5, "β": 98.8}, "minus_measured": {"volume": -0.15, "a": -0.188, "b": 0.016, "c": -0.021, "β": -0.98}, "volume_above_measured_percent": -1.1}, {"method": "PBE+D3", "program": "our DFT code", "values": {"volume": 14.73, "a": 12.404, "b": 5.77, "c": 17.496, "β": 98.74}, "minus_measured": {"volume": -0.07, "a": -0.225, "b": 0.067, "c": -0.025, "β": -1.04}, "volume_above_measured_percent": -0.5, "vCPU_hours": 0.52, "longest_run": "Our DFT code, PBE+D3 single point (42 atoms, 15 k-points, spin-polarised): 99 s on 4 vCPUs (Intel Xeon)"}, {"method": "rev-vdW-DF2", "program": "VASP 6.6.1", "values": {"volume": 14.46, "a": 12.37, "b": 5.699, "c": 17.432, "β": 98.79}, "minus_measured": {"volume": -0.34, "a": -0.259, "b": -0.004, "c": -0.089, "β": -0.99}, "volume_above_measured_percent": -2.3}, {"method": "revPBE+D3", "program": "our DFT code", "values": {"volume": 14.9, "a": 12.48, "b": 5.801, "c": 17.498, "β": 98.97}, "minus_measured": {"volume": 0.1, "a": -0.149, "b": 0.098, "c": -0.023, "β": -0.81}, "volume_above_measured_percent": 0.6, "vCPU_hours": 0.82, "longest_run": "Our DFT code, revPBE+D3 single point (42 atoms, 15 k-points, spin-polarised): 97 s on 4 vCPUs (Intel Xeon)"}, {"method": "rVV10", "program": "VASP 6.6.1", "values": {"volume": 14.88, "a": 12.487, "b": 5.751, "c": 17.608, "β": 98.67}, "minus_measured": {"volume": 0.08, "a": -0.142, "b": 0.048, "c": 0.087, "β": -1.11}, "volume_above_measured_percent": 0.5}, {"method": "vdW-DF-cx", "program": "VASP 6.6.1", "values": {"volume": 14.11, "a": 12.315, "b": 5.63, "c": 17.315, "β": 99.13}, "minus_measured": {"volume": -0.69, "a": -0.314, "b": -0.073, "c": -0.206, "β": -0.65}, "volume_above_measured_percent": -4.7}, {"method": "vdW-DF2", "program": "VASP 6.6.1", "values": {"volume": 16.39, "a": 12.922, "b": 5.957, "c": 18.078, "β": 98.29}, "minus_measured": {"volume": 1.59, "a": 0.293, "b": 0.254, "c": 0.557, "β": -1.49}, "volume_above_measured_percent": 10.7}, {"method": "vdW-DF3-opt2", "program": "VASP 6.6.1", "values": {"volume": 14.27, "a": 12.315, "b": 5.669, "c": 17.378, "β": 98.83}, "minus_measured": {"volume": -0.53, "a": -0.314, "b": -0.034, "c": -0.143, "β": -0.95}, "volume_above_measured_percent": -3.6}], "meta-GGAs": [{"method": "LAK", "program": "VASP 6.6.1", "values": {"volume": 15.47, "a": 12.83, "b": 5.788, "c": 17.721, "β": 98.99}, "minus_measured": {"volume": 0.67, "a": 0.201, "b": 0.085, "c": 0.2, "β": -0.79}, "volume_above_measured_percent": 4.5}, {"method": "MS2", "program": "VASP 6.6.1", "values": {"volume": 14.57, "a": 12.502, "b": 5.681, "c": 17.461, "β": 99.39}, "minus_measured": {"volume": -0.23, "a": -0.127, "b": -0.022, "c": -0.06, "β": -0.39}, "volume_above_measured_percent": -1.6}, {"method": "revTPSS", "program": "VASP 6.6.1", "values": {"volume": 14.51, "a": 12.512, "b": 5.666, "c": 17.452, "β": 99.98}, "minus_measured": {"volume": -0.29, "a": -0.117, "b": -0.037, "c": -0.069, "β": 0.2}, "volume_above_measured_percent": -2.0}, {"method": "r²SCAN", "program": "our DFT code", "values": {"volume": 14.76, "a": 12.571, "b": 5.702, "c": 17.516, "β": 99.07}, "minus_measured": {"volume": -0.04, "a": -0.058, "b": -0.001, "c": -0.005, "β": -0.71}, "volume_above_measured_percent": -0.3, "vCPU_hours": 0.93, "longest_run": "Our DFT code, r²SCAN single point with band energies (42 atoms, 15 k-points, bands at 64 k-points): 1.9 min on 16 vCPUs (Intel Xeon)"}, {"method": "r²SCAN", "program": "VASP 6.6.1", "values": {"volume": 14.73, "a": 12.576, "b": 5.692, "c": 17.514, "β": 99.21}, "minus_measured": {"volume": -0.07, "a": -0.053, "b": -0.011, "c": -0.007, "β": -0.57}, "volume_above_measured_percent": -0.5}, {"method": "r²SCAN+D3", "program": "our DFT code", "values": {"volume": 14.4, "a": 12.491, "b": 5.643, "c": 17.391, "β": 99.33}, "minus_measured": {"volume": -0.4, "a": -0.138, "b": -0.06, "c": -0.13, "β": -0.45}, "volume_above_measured_percent": -2.7, "vCPU_hours": 0.58, "longest_run": "Our DFT code, r²SCAN+D3 relaxation (42 atoms, 15 k-points, 13 steps): 30 s on 16 vCPUs (AMD EPYC)"}, {"method": "r²SCAN+D4", "program": "our DFT code", "values": {"volume": 14.38, "a": 12.497, "b": 5.635, "c": 17.385, "β": 99.35}, "minus_measured": {"volume": -0.42, "a": -0.132, "b": -0.068, "c": -0.136, "β": -0.43}, "volume_above_measured_percent": -2.9, "vCPU_hours": 0.68, "longest_run": "Our DFT code, r²SCAN+D4 relaxation (42 atoms, 80 k-points, 2 steps): 51 s on 16 vCPUs (Intel Xeon)"}, {"method": "r²SCAN+rVV10", "program": "our DFT code", "values": {"volume": 14.18, "a": 12.487, "b": 5.586, "c": 17.323, "β": 99.6}, "minus_measured": {"volume": -0.62, "a": -0.142, "b": -0.117, "c": -0.198, "β": -0.18}, "volume_above_measured_percent": -4.2, "vCPU_hours": 0.77, "longest_run": "Our DFT code, r²SCAN+rVV10 single point with band energies (42 atoms, 15 k-points, bands at 64 k-points): 53 s on 16 vCPUs (Intel Xeon)"}, {"method": "SCAN", "program": "VASP 6.6.1", "values": {"volume": 14.52, "a": 12.456, "b": 5.684, "c": 17.44, "β": 98.92}, "minus_measured": {"volume": -0.28, "a": -0.173, "b": -0.019, "c": -0.081, "β": -0.86}, "volume_above_measured_percent": -1.9}], "functionals with a Hubbard U": [{"method": "PBE+U", "program": "our DFT code", "values": {"volume": 15.74, "a": 12.719, "b": 5.895, "c": 17.815, "β": 98.28}, "minus_measured": {"volume": 0.94, "a": 0.09, "b": 0.192, "c": 0.294, "β": -1.5}, "volume_above_measured_percent": 6.3, "vCPU_hours": 0.69, "longest_run": "Our DFT code, PBE+U single point with band energies (42 atoms, 60 k-points, bands at 52 k-points): 56 s on 16 vCPUs (Intel Xeon)"}], "hybrid functionals": [{"method": "B3LYP", "program": "our DFT code", "values": {"volume": 16.55, "a": 13.013, "b": 5.936, "c": 18.177, "β": 98.02}, "minus_measured": {"volume": 1.75, "a": 0.384, "b": 0.233, "c": 0.656, "β": -1.76}, "volume_above_measured_percent": 11.8, "vCPU_hours": 2.5, "longest_run": "Our DFT code, B3LYP relaxation (42 atoms, 12 k-points, 12 steps): 4.9 min on 16 vCPUs (AMD EPYC)"}, {"method": "HSE06", "program": "our DFT code", "values": {"volume": 15.41, "a": 12.709, "b": 5.818, "c": 17.729, "β": 99.02}, "minus_measured": {"volume": 0.61, "a": 0.08, "b": 0.115, "c": 0.208, "β": -0.76}, "volume_above_measured_percent": 4.1, "vCPU_hours": 2.4, "longest_run": "Our DFT code, HSE06 relaxation (42 atoms, 12 k-points, 10 steps): 3.3 min on 16 vCPUs (AMD EPYC)"}, {"method": "HSE06", "program": "VASP 6.6.1", "values": {"volume": 15.35, "a": 12.659, "b": 5.804, "c": 17.768, "β": 98.94}, "minus_measured": {"volume": 0.55, "a": 0.03, "b": 0.101, "c": 0.247, "β": -0.84}, "volume_above_measured_percent": 3.7}, {"method": "HSE06+D3", "program": "our DFT code", "values": {"volume": 14.38, "a": 12.433, "b": 5.667, "c": 17.38, "β": 99.54}, "minus_measured": {"volume": -0.42, "a": -0.196, "b": -0.036, "c": -0.141, "β": -0.24}, "volume_above_measured_percent": -2.9, "vCPU_hours": 1.9, "longest_run": "Our DFT code, HSE06+D3 relaxation (42 atoms, 12 k-points, 11 steps): 3.1 min on 16 vCPUs (AMD EPYC)"}, {"method": "HSEsol", "program": "our DFT code", "values": {"volume": 14.22, "a": 12.348, "b": 5.645, "c": 17.369, "β": 99.3}, "minus_measured": {"volume": -0.58, "a": -0.281, "b": -0.058, "c": -0.152, "β": -0.48}, "volume_above_measured_percent": -3.9, "vCPU_hours": 8.9, "longest_run": "Our DFT code, HSEsol relaxation (42 atoms, 12 k-points, 10 steps): 27 min on 16 vCPUs (AMD EPYC)"}, {"method": "PBE0", "program": "our DFT code", "values": {"volume": 15.37, "a": 12.7, "b": 5.807, "c": 17.72, "β": 99.04}, "minus_measured": {"volume": 0.57, "a": 0.071, "b": 0.104, "c": 0.199, "β": -0.74}, "volume_above_measured_percent": 3.8, "vCPU_hours": 2.4, "longest_run": "Our DFT code, PBE0 relaxation (42 atoms, 12 k-points, 10 steps): 3.4 min on 16 vCPUs (AMD EPYC)"}, {"method": "r²SCAN0", "program": "our DFT code", "values": {"volume": 14.72, "a": 12.609, "b": 5.673, "c": 17.528, "β": 99.59}, "minus_measured": {"volume": -0.08, "a": -0.02, "b": -0.03, "c": 0.007, "β": -0.19}, "volume_above_measured_percent": -0.6, "vCPU_hours": 2.3, "longest_run": "Our DFT code, r²SCAN0 relaxation (42 atoms, 12 k-points, 10 steps): 3.5 min on 16 vCPUs (AMD EPYC)"}, {"method": "r²SCANh", "program": "our DFT code", "values": {"volume": 14.76, "a": 12.603, "b": 5.689, "c": 17.516, "β": 99.28}, "minus_measured": {"volume": -0.04, "a": -0.026, "b": -0.014, "c": -0.005, "β": -0.5}, "volume_above_measured_percent": -0.3, "vCPU_hours": 1.8, "longest_run": "Our DFT code, r²SCANh relaxation (42 atoms, 12 k-points, 7 steps): 2.5 min on 16 vCPUs (AMD EPYC)"}]}, "without_a_value": [{"methods": ["r²SCAN in ABINIT"]}, {"methods": ["r²SCAN-L in VASP"], "why": "Our set-up doesn't run it."}, {"methods": ["OFR2 in VASP"], "why": "Our set-up doesn't run it."}]}